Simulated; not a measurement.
{"formula": "ZrB2", "space_group": "P6/mmm", "property": "cell", "units": {"volume": "Å³ per atom", "a": "Å", "c": "Å"}, "notes": ["The measured volume is a single paper's, mostly at room temperature, and other papers' can differ from it by 1 or 2%.", "A calculated cell leaves out zero-point and thermal expansion, unless its method names them.", "The starting structure is a measured one from the Crystallography Open Database, with 3 atoms in the primitive cell.", "A method without structure_from relaxed the crystal itself. Its time sums all of its runs on this crystal, with any search of magnetic orders. A method with structure_from starts from that ground state, whose runs its time leaves out, and so does one with relaxed_again_from, which then relaxes the crystal by its own method. Runs on elements and free atoms, which many crystals share, are mostly left out too. Machines differ, so like runs' times can differ severalfold. K-points are counted before symmetry."], "measured": [{"quantity": "volume", "value": 10.18, "conditions": "at an unlisted temperature", "source": "Inorganic Materials (USSR) 8, 669, 1972; COD 1510856"}, {"quantity": "a", "value": 3.165, "conditions": "at an unlisted temperature", "source": "Inorganic Materials (USSR) 8, 669, 1972; COD 1510856"}, {"quantity": "c", "value": 3.52, "conditions": "at an unlisted temperature", "source": "Inorganic Materials (USSR) 8, 669, 1972; COD 1510856"}], "calculated": {"learned potentials": [{"method": "MACE-MPA-0 (a learned potential that was trained on PBE), at its own relaxed structure and not DFT's", "program": "UPET 0.3.1; MACE 0.3.16; ASE 3.30", "calculation": "a look by learned potentials", "values": {"volume": 10.44}, "minus_measured": {"volume": 0.26}, "vCPU_hours": 0.19, "longest_run": "The learned potentials MACE-MPA-0, PET-MAD, PET-OMat and PET-OMATPES, relaxation in each (10 atoms): 30 s on 4 vCPUs (AMD EPYC)", "time_is_shared_with": ["PET-MAD", "PET-OMATPES", "PET-OMat"]}, {"method": "PET-MAD (a learned potential that was trained on r²SCAN), at its own relaxed structure and not DFT's", "program": "UPET 0.3.1; MACE 0.3.16; ASE 3.30", "calculation": "a look by learned potentials", "values": {"volume": 10.26}, "minus_measured": {"volume": 0.08}, "vCPU_hours": 0.19, "longest_run": "The learned potentials MACE-MPA-0, PET-MAD, PET-OMat and PET-OMATPES, relaxation in each (10 atoms): 30 s on 4 vCPUs (AMD EPYC)", "time_is_shared_with": ["PET-OMATPES", "PET-OMat", "MACE-MPA-0"]}, {"method": "PET-OMat (a learned potential that was trained on PBE), at its own relaxed structure and not DFT's", "program": "UPET 0.3.1; MACE 0.3.16; ASE 3.30", "calculation": "a look by learned potentials", "values": {"volume": 10.3}, "minus_measured": {"volume": 0.12}, "vCPU_hours": 0.19, "longest_run": "The learned potentials MACE-MPA-0, PET-MAD, PET-OMat and PET-OMATPES, relaxation in each (10 atoms): 30 s on 4 vCPUs (AMD EPYC)", "time_is_shared_with": ["PET-MAD", "PET-OMATPES", "MACE-MPA-0"]}, {"method": "PET-OMATPES (a learned potential that was trained on r²SCAN), at its own relaxed structure and not DFT's", "program": "UPET 0.3.1; MACE 0.3.16; ASE 3.30", "calculation": "a look by learned potentials", "values": {"volume": 10.3}, "minus_measured": {"volume": 0.12}, "vCPU_hours": 0.19, "longest_run": "The learned potentials MACE-MPA-0, PET-MAD, PET-OMat and PET-OMATPES, relaxation in each (10 atoms): 30 s on 4 vCPUs (AMD EPYC)", "time_is_shared_with": ["PET-MAD", "PET-OMat", "MACE-MPA-0"]}], "the local density approximation": [{"method": "LDA", "program": "our DFT code", "values": {"volume": 9.88, "a": 3.133, "c": 3.488}, "minus_measured": {"volume": -0.3, "a": -0.032, "c": -0.032}, "volume_above_measured_percent": -2.9, "vCPU_hours": 0.029, "longest_run": "Our DFT code, LDA relaxation (3 atoms, 8,379 k-points, 6 steps): 12 s on 4 vCPUs (AMD EPYC)"}], "GGAs": [{"method": "BLYP", "program": "our DFT code", "values": {"volume": 10.58, "a": 3.186, "c": 3.611}, "minus_measured": {"volume": 0.4, "a": 0.021, "c": 0.091}, "volume_above_measured_percent": 3.9, "vCPU_hours": 0.029, "longest_run": "Our DFT code, BLYP relaxation (3 atoms, 7,938 k-points, 5 steps): 14 s on 4 vCPUs (AMD EPYC)"}, {"method": "PBE", "program": "VASP 6.6.1", "values": {"volume": 10.28, "a": 3.171, "c": 3.543}, "minus_measured": {"volume": 0.1, "a": 0.006, "c": 0.023}, "volume_above_measured_percent": 1.0}, {"method": "PBE", "program": "our DFT code", "values": {"volume": 10.28, "a": 3.171, "c": 3.542}, "minus_measured": {"volume": 0.1, "a": 0.006, "c": 0.022}, "volume_above_measured_percent": 1.0, "vCPU_hours": 0.033, "longest_run": "Our DFT code, PBE relaxation (3 atoms, 8,379 k-points, 5 steps): 18 s on 4 vCPUs (AMD EPYC)"}, {"method": "PBEsol", "program": "our DFT code", "values": {"volume": 10.07, "a": 3.155, "c": 3.506}, "minus_measured": {"volume": -0.11, "a": -0.01, "c": -0.014}, "volume_above_measured_percent": -1.0, "vCPU_hours": 0.026, "longest_run": "Our DFT code, PBEsol relaxation (3 atoms, 8,379 k-points, 6 steps): 11 s on 4 vCPUs (AMD EPYC)"}, {"method": "PBEsol", "program": "VASP 6.6.1", "values": {"volume": 10.08, "a": 3.155, "c": 3.508}, "minus_measured": {"volume": -0.1, "a": -0.01, "c": -0.012}, "volume_above_measured_percent": -1.0}, {"method": "revPBE", "program": "our DFT code", "values": {"volume": 10.4, "a": 3.183, "c": 3.555}, "minus_measured": {"volume": 0.22, "a": 0.018, "c": 0.035}, "volume_above_measured_percent": 2.2, "vCPU_hours": 0.023, "longest_run": "Our DFT code, revPBE relaxation (3 atoms, 8,379 k-points, 5 steps): 10 s on 4 vCPUs (AMD EPYC)"}, {"method": "RPBE", "program": "our DFT code", "values": {"volume": 10.44, "a": 3.187, "c": 3.56}, "minus_measured": {"volume": 0.26, "a": 0.022, "c": 0.04}, "volume_above_measured_percent": 2.5, "vCPU_hours": 0.024, "longest_run": "Our DFT code, RPBE relaxation (3 atoms, 8,379 k-points, 5 steps): 11 s on 4 vCPUs (AMD EPYC)"}], "GGAs with dispersion forces": [{"method": "BEEF-vdW", "program": "VASP 6.6.1", "values": {"volume": 10.28, "a": 3.171, "c": 3.544}, "minus_measured": {"volume": 0.1, "a": 0.006, "c": 0.024}, "volume_above_measured_percent": 1.0}, {"method": "optB86b-vdW", "program": "VASP 6.6.1", "values": {"volume": 10.24, "a": 3.166, "c": 3.538}, "minus_measured": {"volume": 0.06, "a": 0.001, "c": 0.018}, "volume_above_measured_percent": 0.6}, {"method": "optB88-vdW", "program": "VASP 6.6.1", "values": {"volume": 10.33, "a": 3.169, "c": 3.563}, "minus_measured": {"volume": 0.15, "a": 0.004, "c": 0.043}, "volume_above_measured_percent": 1.4}, {"method": "PBE+D3", "program": "our DFT code", "values": {"volume": 10.02, "a": 3.145, "c": 3.509}, "minus_measured": {"volume": -0.16, "a": -0.02, "c": -0.011}, "volume_above_measured_percent": -1.6, "vCPU_hours": 0.028, "longest_run": "Our DFT code, PBE+D3 relaxation (3 atoms, 8,379 k-points, 6 steps): 12 s on 4 vCPUs (AMD EPYC)"}, {"method": "rev-vdW-DF2", "program": "VASP 6.6.1", "values": {"volume": 10.22, "a": 3.164, "c": 3.538}, "minus_measured": {"volume": 0.04, "a": -0.001, "c": 0.018}, "volume_above_measured_percent": 0.4}, {"method": "revPBE+D3", "program": "our DFT code", "values": {"volume": 9.89, "a": 3.132, "c": 3.495}, "minus_measured": {"volume": -0.29, "a": -0.033, "c": -0.025}, "volume_above_measured_percent": -2.8, "vCPU_hours": 0.038, "longest_run": "Our DFT code, revPBE+D3 relaxation (3 atoms, 8,379 k-points, 6 steps): 17 s on 4 vCPUs (AMD EPYC)"}, {"method": "rVV10", "program": "VASP 6.6.1", "values": {"volume": 10.39, "a": 3.175, "c": 3.57}, "minus_measured": {"volume": 0.21, "a": 0.01, "c": 0.05}, "volume_above_measured_percent": 2.1}, {"method": "vdW-DF-cx", "program": "VASP 6.6.1", "values": {"volume": 10.19, "a": 3.165, "c": 3.524}, "minus_measured": {"volume": 0.01, "a": 0.0, "c": 0.004}, "volume_above_measured_percent": 0.1}, {"method": "vdW-DF2", "program": "VASP 6.6.1", "values": {"volume": 10.68, "a": 3.189, "c": 3.637}, "minus_measured": {"volume": 0.5, "a": 0.024, "c": 0.117}, "volume_above_measured_percent": 4.9}, {"method": "vdW-DF3-opt2", "program": "VASP 6.6.1", "values": {"volume": 10.19, "a": 3.161, "c": 3.534}, "minus_measured": {"volume": 0.01, "a": -0.004, "c": 0.014}, "volume_above_measured_percent": 0.1}], "meta-GGAs": [{"method": "LAK", "program": "VASP 6.6.1", "values": {"volume": 10.47, "a": 3.184, "c": 3.576}, "minus_measured": {"volume": 0.29, "a": 0.019, "c": 0.056}, "volume_above_measured_percent": 2.8}, {"method": "MS2", "program": "VASP 6.6.1", "values": {"volume": 10.17, "a": 3.148, "c": 3.556}, "minus_measured": {"volume": -0.01, "a": -0.017, "c": 0.036}, "volume_above_measured_percent": -0.1}, {"method": "revTPSS", "program": "VASP 6.6.1", "values": {"volume": 10.14, "a": 3.161, "c": 3.515}, "minus_measured": {"volume": -0.04, "a": -0.004, "c": -0.005}, "volume_above_measured_percent": -0.4}, {"method": "r²SCAN", "program": "our DFT code", "values": {"volume": 10.28, "a": 3.168, "c": 3.551}, "minus_measured": {"volume": 0.1, "a": 0.003, "c": 0.031}, "volume_above_measured_percent": 1.0, "vCPU_hours": 0.037, "longest_run": "Our DFT code, r²SCAN relaxation (3 atoms, 8,379 k-points, 6 steps): 17 s on 4 vCPUs (Intel Xeon)"}, {"method": "r²SCAN", "program": "VASP 6.6.1", "values": {"volume": 10.29, "a": 3.167, "c": 3.552}, "minus_measured": {"volume": 0.11, "a": 0.002, "c": 0.032}, "volume_above_measured_percent": 1.1}, {"method": "r²SCAN", "program": "ABINIT 10.8.3", "values": {"volume": 10.27, "a": 3.167, "c": 3.548}, "minus_measured": {"volume": 0.09, "a": 0.002, "c": 0.028}, "volume_above_measured_percent": 0.9}, {"method": "r²SCAN+D3", "program": "our DFT code", "values": {"volume": 10.16, "a": 3.156, "c": 3.534}, "minus_measured": {"volume": -0.02, "a": -0.009, "c": 0.014}, "volume_above_measured_percent": -0.2, "vCPU_hours": 0.042, "longest_run": "Our DFT code, r²SCAN+D3 relaxation (3 atoms, 8,379 k-points, 6 steps): 16 s on 4 vCPUs (AMD EPYC)"}, {"method": "r²SCAN+D4", "program": "our DFT code", "values": {"volume": 10.2, "a": 3.161, "c": 3.534}, "minus_measured": {"volume": 0.02, "a": -0.004, "c": 0.014}, "volume_above_measured_percent": 0.2, "vCPU_hours": 0.038, "longest_run": "Our DFT code, r²SCAN+D4 relaxation (3 atoms, 8,379 k-points, 6 steps): 17 s on 4 vCPUs (AMD EPYC)"}, {"method": "r²SCAN+rVV10", "program": "our DFT code", "values": {"volume": 10.24, "a": 3.164, "c": 3.544}, "minus_measured": {"volume": 0.06, "a": -0.001, "c": 0.024}, "volume_above_measured_percent": 0.6, "vCPU_hours": 0.051, "longest_run": "Our DFT code, r²SCAN+rVV10 relaxation (3 atoms, 1,584 k-points, 5 steps): 6 s on 4 vCPUs (AMD EPYC)"}, {"method": "r²SCAN-L", "program": "VASP 6.6.1", "values": {"volume": 10.28, "a": 3.164, "c": 3.556}, "minus_measured": {"volume": 0.1, "a": -0.001, "c": 0.036}, "volume_above_measured_percent": 1.0}, {"method": "SCAN", "program": "VASP 6.6.1", "values": {"volume": 10.25, "a": 3.162, "c": 3.553}, "minus_measured": {"volume": 0.07, "a": -0.003, "c": 0.033}, "volume_above_measured_percent": 0.7}], "hybrid functionals": [{"method": "B3LYP", "program": "our DFT code", "values": {"volume": 10.39, "a": 3.17, "c": 3.581}, "minus_measured": {"volume": 0.21, "a": 0.005, "c": 0.061}, "volume_above_measured_percent": 2.1, "vCPU_hours": 0.47, "longest_run": "Our DFT code, B3LYP relaxation (3 atoms, 900 k-points, 4 steps): 92 s on 16 vCPUs (Intel Xeon)"}, {"method": "HSE06", "program": "our DFT code", "values": {"volume": 10.15, "a": 3.159, "c": 3.524}, "minus_measured": {"volume": -0.03, "a": -0.006, "c": 0.004}, "volume_above_measured_percent": -0.3, "vCPU_hours": 0.27, "longest_run": "Our DFT code, HSE06 relaxation (3 atoms, 900 k-points, 5 steps): 51 s on 16 vCPUs (AMD EPYC)"}, {"method": "HSE06", "program": "VASP 6.6.1", "values": {"volume": 10.15, "a": 3.161, "c": 3.518}, "minus_measured": {"volume": -0.03, "a": -0.004, "c": -0.002}, "volume_above_measured_percent": -0.3}, {"method": "HSE06+D3", "program": "our DFT code", "values": {"volume": 9.83, "a": 3.126, "c": 3.483}, "minus_measured": {"volume": -0.35, "a": -0.039, "c": -0.037}, "volume_above_measured_percent": -3.4, "vCPU_hours": 0.33, "longest_run": "Our DFT code, HSE06+D3 relaxation (3 atoms, 900 k-points, 6 steps): 61 s on 16 vCPUs (AMD EPYC)"}, {"method": "HSEsol", "program": "our DFT code", "values": {"volume": 10.02, "a": 3.148, "c": 3.503}, "minus_measured": {"volume": -0.16, "a": -0.017, "c": -0.017}, "volume_above_measured_percent": -1.6, "vCPU_hours": 0.62, "longest_run": "Our DFT code, HSEsol relaxation (3 atoms, 900 k-points, 6 steps): 2.1 min on 16 vCPUs (Intel Xeon)"}, {"method": "PBE0", "program": "our DFT code", "values": {"volume": 10.15, "a": 3.159, "c": 3.522}, "minus_measured": {"volume": -0.03, "a": -0.006, "c": 0.002}, "volume_above_measured_percent": -0.3, "vCPU_hours": 0.7, "longest_run": "Our DFT code, PBE0 relaxation (3 atoms, 900 k-points, 5 steps): 2.4 min on 16 vCPUs (Intel Xeon)"}, {"method": "r²SCAN0", "program": "our DFT code", "values": {"volume": 10.17, "a": 3.159, "c": 3.53}, "minus_measured": {"volume": -0.01, "a": -0.006, "c": 0.01}, "volume_above_measured_percent": -0.1, "vCPU_hours": 0.38, "longest_run": "Our DFT code, r²SCAN0 relaxation (3 atoms, 900 k-points, 5 steps): 71 s on 16 vCPUs (AMD EPYC)"}, {"method": "r²SCANh", "program": "our DFT code", "values": {"volume": 10.24, "a": 3.164, "c": 3.543}, "minus_measured": {"volume": 0.06, "a": -0.001, "c": 0.023}, "volume_above_measured_percent": 0.6, "vCPU_hours": 0.41, "longest_run": "Our DFT code, r²SCANh relaxation (3 atoms, 900 k-points, 5 steps): 77 s on 16 vCPUs (AMD EPYC)"}]}, "without_a_value": [{"methods": ["AM05 in VASP"], "why": "It gave no result. The electrons did not reach self-consistency."}, {"methods": ["OFR2 in VASP"], "why": "Our set-up doesn't run it."}]}